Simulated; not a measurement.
{"formula": "Hg3AsS4Cl", "space_group": "P6_3mc", "property": "cell", "units": {"volume": "Å³ per atom", "a": "Å", "c": "Å"}, "notes": ["The measured volume is a single paper's, mostly at room temperature, and other papers' can differ from it by 1 or 2%.", "A calculated cell leaves out zero-point and thermal expansion, unless its method names them.", "The starting structure is a measured one from the Crystallography Open Database, with 18 atoms in the primitive cell.", "A method without structure_from relaxed the crystal itself. Its time sums all of its runs on this crystal, with any search of magnetic orders. A method with structure_from starts from that ground state, whose runs its time leaves out, and so does one with relaxed_again_from, which then relaxes the crystal by its own method. Runs on elements and free atoms, which many crystals share, are mostly left out too. Machines differ, so like runs' times can differ severalfold. K-points are counted before symmetry."], "caution": "Some of these results are doubtful; see the notes after them.", "measured": [{"quantity": "volume", "value": 23.92, "conditions": "at an unlisted temperature", "source": "Inorganic Chemistry, 2000; COD 4321633"}, {"quantity": "a", "value": 7.431, "conditions": "at an unlisted temperature", "source": "Inorganic Chemistry, 2000; COD 4321633"}, {"quantity": "c", "value": 9.003, "conditions": "at an unlisted temperature", "source": "Inorganic Chemistry, 2000; COD 4321633"}], "calculated": {"the local density approximation": [{"method": "LDA", "program": "our DFT code", "values": {"volume": 22.63, "a": 7.387, "c": 8.62}, "minus_measured": {"volume": -1.29, "a": -0.044, "c": -0.383}, "volume_above_measured_percent": -5.4, "vCPU_hours": 0.15, "longest_run": "Our DFT code, LDA single point with band energies (18 atoms, 3×3×3 k-mesh, bands at 34 k-points): 34 s on 4 vCPUs (AMD EPYC)"}], "GGAs": [{"method": "AM05", "program": "VASP 6.6.1", "values": {"volume": 26.14, "a": 7.435, "c": 9.828}, "minus_measured": {"volume": 2.22, "a": 0.004, "c": 0.825}, "volume_above_measured_percent": 9.3}, {"method": "BLYP", "program": "our DFT code", "caution": "Some of these results are doubtful; see the notes after them.", "values": {"volume": 52.76}, "minus_measured": {"volume": 28.84}, "volume_above_measured_percent": 120.6, "vCPU_hours": 0.4, "longest_run": "Our DFT code, BLYP relaxation (18 atoms, 3×3×3 k-mesh, 31 steps): 3.1 min on 4 vCPUs (AMD EPYC)"}, {"method": "PBE", "program": "VASP 6.6.1", "values": {"volume": 27.48, "a": 7.557, "c": 10.001}, "minus_measured": {"volume": 3.56, "a": 0.126, "c": 0.998}, "volume_above_measured_percent": 14.9}, {"method": "PBE", "program": "our DFT code", "values": {"volume": 27.45, "a": 7.56, "c": 9.982}, "minus_measured": {"volume": 3.53, "a": 0.129, "c": 0.979}, "volume_above_measured_percent": 14.8, "vCPU_hours": 0.17, "longest_run": "Our DFT code, PBE single point with band energies (18 atoms, 3×3×3 k-mesh, bands at 34 k-points): 38 s on 4 vCPUs (AMD EPYC)"}, {"method": "PBEsol", "program": "our DFT code", "values": {"volume": 23.91, "a": 7.445, "c": 8.964}, "minus_measured": {"volume": -0.01, "a": 0.014, "c": -0.039}, "volume_above_measured_percent": 0.0, "vCPU_hours": 0.11, "longest_run": "Our DFT code, PBEsol single point with band energies (18 atoms, 3×3×3 k-mesh, bands at 34 k-points): 19 s on 4 vCPUs (AMD EPYC)"}, {"method": "PBEsol", "program": "VASP 6.6.1", "values": {"volume": 23.91, "a": 7.443, "c": 8.972}, "minus_measured": {"volume": -0.01, "a": 0.012, "c": -0.031}, "volume_above_measured_percent": 0.0}, {"method": "revPBE", "program": "our DFT code", "caution": "Some of these results are doubtful; see the notes after them.", "values": {"volume": 37.77}, "minus_measured": {"volume": 13.85}, "volume_above_measured_percent": 57.9, "vCPU_hours": 0.21, "longest_run": "Our DFT code, revPBE relaxation (18 atoms, 3×3×3 k-mesh, 15 steps): 57 s on 4 vCPUs (AMD EPYC)"}, {"method": "RPBE", "program": "our DFT code", "caution": "Some of these results are doubtful; see the notes after them.", "values": {"volume": 35.66, "a": 7.623, "c": 12.757}, "minus_measured": {"volume": 11.74, "a": 0.192, "c": 3.754}, "volume_above_measured_percent": 49.1, "vCPU_hours": 0.24, "longest_run": "Our DFT code, RPBE relaxation (18 atoms, 3×3×3 k-mesh, 13 steps): 36 s on 4 vCPUs (AMD EPYC)"}], "GGAs with dispersion forces": [{"method": "BEEF-vdW", "program": "VASP 6.6.1", "values": {"volume": 27.74, "a": 7.643, "c": 9.87}, "minus_measured": {"volume": 3.82, "a": 0.212, "c": 0.867}, "volume_above_measured_percent": 16.0}, {"method": "optB86b-vdW", "program": "VASP 6.6.1", "values": {"volume": 24.34, "a": 7.522, "c": 8.941}, "minus_measured": {"volume": 0.42, "a": 0.091, "c": -0.062}, "volume_above_measured_percent": 1.8}, {"method": "optB88-vdW", "program": "VASP 6.6.1", "values": {"volume": 24.95, "a": 7.585, "c": 9.014}, "minus_measured": {"volume": 1.03, "a": 0.154, "c": 0.011}, "volume_above_measured_percent": 4.3}, {"method": "PBE+D3", "program": "our DFT code", "values": {"volume": 24.05, "a": 7.518, "c": 8.844}, "minus_measured": {"volume": 0.13, "a": 0.087, "c": -0.159}, "volume_above_measured_percent": 0.6, "vCPU_hours": 0.19, "longest_run": "Our DFT code, PBE+D3 relaxation (18 atoms, 5×5×5 k-mesh, 2 steps): 22 s on 16 vCPUs (Intel Xeon)"}, {"method": "rev-vdW-DF2", "program": "VASP 6.6.1", "values": {"volume": 24.51, "a": 7.537, "c": 8.968}, "minus_measured": {"volume": 0.59, "a": 0.106, "c": -0.035}, "volume_above_measured_percent": 2.5}, {"method": "revPBE+D3", "program": "our DFT code", "values": {"volume": 23.4, "a": 7.513, "c": 8.616}, "minus_measured": {"volume": -0.52, "a": 0.082, "c": -0.387}, "volume_above_measured_percent": -2.2, "vCPU_hours": 0.17, "longest_run": "Our DFT code, revPBE+D3 single point with band energies (18 atoms, 3×3×3 k-mesh, bands at 34 k-points): 37 s on 4 vCPUs (AMD EPYC)"}, {"method": "rVV10", "program": "VASP 6.6.1", "values": {"volume": 25.13, "a": 7.65, "c": 8.925}, "minus_measured": {"volume": 1.21, "a": 0.219, "c": -0.078}, "volume_above_measured_percent": 5.1}, {"method": "vdW-DF-cx", "program": "VASP 6.6.1", "values": {"volume": 23.82, "a": 7.477, "c": 8.855}, "minus_measured": {"volume": -0.1, "a": 0.046, "c": -0.148}, "volume_above_measured_percent": -0.4}, {"method": "vdW-DF2", "program": "VASP 6.6.1", "values": {"volume": 27.95, "a": 7.857, "c": 9.41}, "minus_measured": {"volume": 4.03, "a": 0.426, "c": 0.407}, "volume_above_measured_percent": 16.8}, {"method": "vdW-DF3-opt2", "program": "VASP 6.6.1", "values": {"volume": 24.22, "a": 7.523, "c": 8.895}, "minus_measured": {"volume": 0.3, "a": 0.092, "c": -0.108}, "volume_above_measured_percent": 1.3}], "meta-GGAs": [{"method": "LAK", "program": "VASP 6.6.1", "values": {"volume": 26.35, "a": 7.657, "c": 9.343}, "minus_measured": {"volume": 2.43, "a": 0.226, "c": 0.34}, "volume_above_measured_percent": 10.2}, {"method": "MS2", "program": "VASP 6.6.1", "values": {"volume": 25.18, "a": 7.452, "c": 9.424}, "minus_measured": {"volume": 1.26, "a": 0.021, "c": 0.421}, "volume_above_measured_percent": 5.3}, {"method": "revTPSS", "program": "VASP 6.6.1", "values": {"volume": 24.97, "a": 7.495, "c": 9.239}, "minus_measured": {"volume": 1.05, "a": 0.064, "c": 0.236}, "volume_above_measured_percent": 4.4}, {"method": "r²SCAN", "program": "our DFT code", "values": {"volume": 25.14, "a": 7.511, "c": 9.263}, "minus_measured": {"volume": 1.22, "a": 0.08, "c": 0.26}, "volume_above_measured_percent": 5.1, "vCPU_hours": 0.21, "longest_run": "Our DFT code, r²SCAN single point with band energies (18 atoms, 3×3×3 k-mesh, bands at 12 k-points): 20 s on 4 vCPUs (AMD EPYC)"}, {"method": "r²SCAN", "program": "VASP 6.6.1", "values": {"volume": 25.12, "a": 7.508, "c": 9.263}, "minus_measured": {"volume": 1.2, "a": 0.077, "c": 0.26}, "volume_above_measured_percent": 5.0}, {"method": "r²SCAN", "program": "ABINIT 10.8.3", "values": {"volume": 25.21, "a": 7.52, "c": 9.263}, "minus_measured": {"volume": 1.29, "a": 0.089, "c": 0.26}, "volume_above_measured_percent": 5.4}, {"method": "r²SCAN+D3", "program": "our DFT code", "values": {"volume": 24.2, "a": 7.487, "c": 8.974}, "minus_measured": {"volume": 0.28, "a": 0.056, "c": -0.029}, "volume_above_measured_percent": 1.2, "vCPU_hours": 0.19, "longest_run": "Our DFT code, r²SCAN+D3 relaxation (18 atoms, 3×3×3 k-mesh, 7 steps): 33 s on 4 vCPUs (AMD EPYC)"}, {"method": "r²SCAN+D4", "program": "our DFT code", "values": {"volume": 24.42, "a": 7.493, "c": 9.039}, "minus_measured": {"volume": 0.5, "a": 0.062, "c": 0.036}, "volume_above_measured_percent": 2.1, "vCPU_hours": 0.27, "longest_run": "Our DFT code, r²SCAN+D4 single point with band energies (18 atoms, 3×3×3 k-mesh, bands at 14 k-points): 35 s on 4 vCPUs (AMD EPYC)"}, {"method": "r²SCAN+rVV10", "program": "our DFT code", "values": {"volume": 24.1, "a": 7.485, "c": 8.941}, "minus_measured": {"volume": 0.18, "a": 0.054, "c": -0.062}, "volume_above_measured_percent": 0.8, "vCPU_hours": 0.23, "longest_run": "Our DFT code, r²SCAN+rVV10 single point with band energies (18 atoms, 3×3×3 k-mesh, bands at 14 k-points): 34 s on 4 vCPUs (AMD EPYC)"}, {"method": "r²SCAN-L", "program": "VASP 6.6.1", "values": {"volume": 25.31, "a": 7.553, "c": 9.223}, "minus_measured": {"volume": 1.39, "a": 0.122, "c": 0.22}, "volume_above_measured_percent": 5.8}, {"method": "SCAN", "program": "VASP 6.6.1", "values": {"volume": 24.81, "a": 7.472, "c": 9.236}, "minus_measured": {"volume": 0.89, "a": 0.041, "c": 0.233}, "volume_above_measured_percent": 3.7}], "hybrid functionals": [{"method": "B3LYP", "program": "our DFT code", "caution": "Some of these results are doubtful; see the notes after them.", "values": {"volume": 29.98, "a": 7.631, "c": 10.701}, "minus_measured": {"volume": 6.06, "a": 0.2, "c": 1.698}, "volume_above_measured_percent": 25.3, "vCPU_hours": 1.1, "longest_run": "Our DFT code, B3LYP relaxation (18 atoms, 18 k-points, 9 steps): 1.9 min on 16 vCPUs (AMD EPYC)"}, {"method": "HSE06", "program": "our DFT code", "values": {"volume": 26.48, "a": 7.49, "c": 9.81}, "minus_measured": {"volume": 2.56, "a": 0.059, "c": 0.807}, "volume_above_measured_percent": 10.7, "vCPU_hours": 1.2, "longest_run": "Our DFT code, HSE06 relaxation (18 atoms, 18 k-points, 8 steps): 1.8 min on 16 vCPUs (AMD EPYC)"}, {"method": "HSE06", "program": "VASP 6.6.1", "values": {"volume": 25.92, "a": 7.504, "c": 9.568}, "minus_measured": {"volume": 2.0, "a": 0.073, "c": 0.565}, "volume_above_measured_percent": 8.4}, {"method": "HSE06+D3", "program": "our DFT code", "values": {"volume": 23.33, "a": 7.44, "c": 8.76}, "minus_measured": {"volume": -0.59, "a": 0.009, "c": -0.243}, "volume_above_measured_percent": -2.5, "vCPU_hours": 0.76, "longest_run": "Our DFT code, HSE06+D3 relaxation (18 atoms, 3×3×3 k-mesh, 6 steps): 65 s on 16 vCPUs (AMD EPYC)"}, {"method": "HSEsol", "program": "our DFT code", "values": {"volume": 24.11, "a": 7.42, "c": 9.101}, "minus_measured": {"volume": 0.19, "a": -0.011, "c": 0.098}, "volume_above_measured_percent": 0.8, "vCPU_hours": 1.6, "longest_run": "Our DFT code, HSEsol relaxation (18 atoms, 18 k-points, 6 steps): 3.7 min on 16 vCPUs (AMD EPYC)"}, {"method": "PBE0", "program": "our DFT code", "values": {"volume": 26.29, "a": 7.488, "c": 9.747}, "minus_measured": {"volume": 2.37, "a": 0.057, "c": 0.744}, "volume_above_measured_percent": 9.9, "vCPU_hours": 1.3, "longest_run": "Our DFT code, PBE0 relaxation (18 atoms, 18 k-points, 7 steps): 3.4 min on 16 vCPUs (Intel Xeon)"}, {"method": "r²SCAN0", "program": "our DFT code", "values": {"volume": 24.96, "a": 7.468, "c": 9.304}, "minus_measured": {"volume": 1.04, "a": 0.037, "c": 0.301}, "volume_above_measured_percent": 4.4, "vCPU_hours": 1.2, "longest_run": "Our DFT code, r²SCAN0 relaxation (18 atoms, 18 k-points, 5 steps): 2.4 min on 16 vCPUs (AMD EPYC)"}, {"method": "r²SCANh", "program": "our DFT code", "values": {"volume": 25.07, "a": 7.492, "c": 9.284}, "minus_measured": {"volume": 1.15, "a": 0.061, "c": 0.281}, "volume_above_measured_percent": 4.8, "vCPU_hours": 0.83, "longest_run": "Our DFT code, r²SCANh relaxation (18 atoms, 18 k-points, 5 steps): 1.7 min on 16 vCPUs (Intel Xeon)"}]}, "without_a_value": [{"methods": ["OFR2 in VASP"], "why": "Our set-up doesn't run it."}], "notes_on_the_results": {"notes_on_several_methods": [{"methods": ["BLYP", "revPBE", "RPBE", "B3LYP"], "note": "Its relaxation moved far from the starting structure, so its bonding may differ from the real crystal's."}]}}